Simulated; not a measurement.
{"formula": "EuB6", "space_group": "Pm-3m", "property": "magnetic order and moments", "units": {"net spin moment": "μB per formula unit"}, "notes": ["A real order can be non-collinear, or repeat over a longer distance than any of the few arrangements that are calculated.", "A measured moment includes the orbital part, which a calculation without spin–orbit coupling leaves out.", "The measured volume is a single paper's, mostly at room temperature, and other papers' can differ from it by 1 or 2%.", "A ground state's magnetic order is among collinear orders.", "A ground state's net spin moment is of the spins alone.", "A hybrid's magnetic order is among a few collinear orders from r²SCAN's search.", "The starting structure is a measured one from the Crystallography Open Database, with 7 atoms in the primitive cell.", "Each ground state has the lowest of a few collinear magnetic orders, which needn't be the real crystal's.", "A method without structure_from relaxed the crystal itself. Its time sums all of its runs on this crystal, with any search of magnetic orders. A method with structure_from starts from that ground state, whose runs its time leaves out, and so does one with relaxed_again_from, which then relaxes the crystal by its own method. Runs on elements and free atoms, which many crystals share, are mostly left out too. Machines differ, so like runs' times can differ severalfold. K-points are counted before symmetry."], "measured": [{"quantity": "magnetic order", "value": "ferromagnetic", "conditions": "at low temperature", "source": "quoted by Kim et al., arXiv:cond-mat/0703266, 2007"}, {"quantity": "net moment", "value": 7, "source": "quoted by Martinho et al., arXiv:cond-mat/0503294, 2005"}], "calculated": {"the local density approximation": [{"method": "LDA", "program": "our DFT code", "qualified_as": {"net spin moment": "in its own antiferromagnetic order"}, "values": {"magnetic order": "antiferromagnetic", "net spin moment": 0.0}, "minus_measured": {"net spin moment": -7.0}, "volume_above_measured_percent": -7.1, "vCPU_hours": 0.15, "longest_run": "Our DFT code, LDA single point with band energies (14 atoms, 864 k-points, bands at 160 k-points, spin-polarised): 16 s on 16 vCPUs (Intel Xeon)"}], "GGAs": [{"method": "AM05", "program": "VASP 6.6.1", "qualified_as": {"magnetic order": "undecided", "net spin moment": "in its own antiferromagnetic order"}, "values": {"magnetic order": "antiferromagnetic", "net spin moment": 0.0}, "minus_measured": {"net spin moment": -7.0}, "volume_above_measured_percent": -4.5}, {"method": "BLYP", "program": "our DFT code", "qualified_as": {"magnetic order": "undecided"}, "values": {"magnetic order": "ferromagnetic", "net spin moment": 6.85}, "minus_measured": {"net spin moment": -0.15}, "volume_above_measured_percent": -0.3, "vCPU_hours": 0.077, "longest_run": "Our DFT code, BLYP single point (14 atoms, 686 k-points, spin-polarised): 20 s on 4 vCPUs (AMD EPYC)"}, {"method": "PBE", "program": "VASP 6.6.1", "qualified_as": {"magnetic order": "undecided"}, "values": {"magnetic order": "ferromagnetic", "net spin moment": 6.83}, "minus_measured": {"net spin moment": -0.17}, "volume_above_measured_percent": -2.6}, {"method": "PBE", "program": "our DFT code", "qualified_as": {"magnetic order": "undecided"}, "values": {"magnetic order": "ferromagnetic", "net spin moment": 6.83}, "minus_measured": {"net spin moment": -0.17}, "volume_above_measured_percent": -2.5, "vCPU_hours": 0.076, "longest_run": "Our DFT code, PBE single point (14 atoms, 686 k-points, spin-polarised): 20 s on 4 vCPUs (AMD EPYC)"}, {"method": "PBEsol", "program": "our DFT code", "qualified_as": {"magnetic order": "undecided"}, "values": {"magnetic order": "ferromagnetic", "net spin moment": 6.82}, "minus_measured": {"net spin moment": -0.18}, "volume_above_measured_percent": -4.5, "vCPU_hours": 0.07, "longest_run": "Our DFT code, PBEsol single point (14 atoms, 686 k-points, spin-polarised): 21 s on 4 vCPUs (AMD EPYC)"}, {"method": "PBEsol", "program": "VASP 6.6.1", "qualified_as": {"magnetic order": "undecided", "net spin moment": "in its own antiferromagnetic order"}, "values": {"magnetic order": "antiferromagnetic", "net spin moment": 0.0}, "minus_measured": {"net spin moment": -7.0}, "volume_above_measured_percent": -4.6}, {"method": "revPBE", "program": "our DFT code", "qualified_as": {"magnetic order": "undecided"}, "values": {"magnetic order": "ferromagnetic", "net spin moment": 6.83}, "minus_measured": {"net spin moment": -0.17}, "volume_above_measured_percent": -0.7, "vCPU_hours": 0.079, "longest_run": "Our DFT code, revPBE single point (14 atoms, 686 k-points, spin-polarised): 20 s on 4 vCPUs (AMD EPYC)"}, {"method": "RPBE", "program": "our DFT code", "qualified_as": {"magnetic order": "undecided"}, "values": {"magnetic order": "ferromagnetic", "net spin moment": 6.84}, "minus_measured": {"net spin moment": -0.16}, "volume_above_measured_percent": -0.1, "vCPU_hours": 0.072, "longest_run": "Our DFT code, RPBE single point (14 atoms, 686 k-points, spin-polarised): 20 s on 4 vCPUs (AMD EPYC)"}], "GGAs with dispersion forces": [{"method": "BEEF-vdW", "program": "VASP 6.6.1", "qualified_as": {"magnetic order": "undecided"}, "values": {"magnetic order": "ferromagnetic", "net spin moment": 6.89}, "minus_measured": {"net spin moment": -0.11}, "volume_above_measured_percent": -1.7}, {"method": "optB86b-vdW", "program": "VASP 6.6.1", "qualified_as": {"magnetic order": "undecided"}, "values": {"magnetic order": "ferromagnetic", "net spin moment": 6.82}, "minus_measured": {"net spin moment": -0.18}, "volume_above_measured_percent": -3.2}, {"method": "optB88-vdW", "program": "VASP 6.6.1", "qualified_as": {"magnetic order": "undecided"}, "values": {"magnetic order": "ferromagnetic", "net spin moment": 6.84}, "minus_measured": {"net spin moment": -0.16}, "volume_above_measured_percent": -2.8}, {"method": "PBE+D3", "program": "our DFT code", "qualified_as": {"magnetic order": "undecided"}, "values": {"magnetic order": "ferromagnetic", "net spin moment": 6.82}, "minus_measured": {"net spin moment": -0.18}, "volume_above_measured_percent": -4.8, "vCPU_hours": 0.067, "longest_run": "Our DFT code, PBE+D3 single point (14 atoms, 686 k-points, spin-polarised): 24 s on 4 vCPUs (AMD EPYC)"}, {"method": "rev-vdW-DF2", "program": "VASP 6.6.1", "qualified_as": {"magnetic order": "undecided"}, "values": {"magnetic order": "ferromagnetic", "net spin moment": 6.82}, "minus_measured": {"net spin moment": -0.18}, "volume_above_measured_percent": -3.5}, {"method": "revPBE+D3", "program": "our DFT code", "qualified_as": {"magnetic order": "undecided"}, "values": {"magnetic order": "ferromagnetic", "net spin moment": 6.82}, "minus_measured": {"net spin moment": -0.18}, "volume_above_measured_percent": -5.2, "vCPU_hours": 0.073, "longest_run": "Our DFT code, revPBE+D3 single point (14 atoms, 686 k-points, spin-polarised): 21 s on 4 vCPUs (AMD EPYC)"}, {"method": "rVV10", "program": "VASP 6.6.1", "qualified_as": {"magnetic order": "undecided"}, "values": {"magnetic order": "ferromagnetic", "net spin moment": 6.82}, "minus_measured": {"net spin moment": -0.18}, "volume_above_measured_percent": -2.7}, {"method": "vdW-DF-cx", "program": "VASP 6.6.1", "qualified_as": {"magnetic order": "undecided"}, "values": {"magnetic order": "ferromagnetic", "net spin moment": 6.82}, "minus_measured": {"net spin moment": -0.18}, "volume_above_measured_percent": -3.2}, {"method": "vdW-DF2", "program": "VASP 6.6.1", "qualified_as": {"magnetic order": "undecided"}, "values": {"magnetic order": "ferromagnetic", "net spin moment": 6.88}, "minus_measured": {"net spin moment": -0.12}, "volume_above_measured_percent": -0.1}, {"method": "vdW-DF3-opt2", "program": "VASP 6.6.1", "qualified_as": {"magnetic order": "undecided"}, "values": {"magnetic order": "ferromagnetic", "net spin moment": 6.82}, "minus_measured": {"net spin moment": -0.18}, "volume_above_measured_percent": -3.9}], "meta-GGAs": [{"method": "LAK", "program": "VASP 6.6.1", "qualified_as": {"magnetic order": "undecided"}, "values": {"magnetic order": "ferromagnetic", "net spin moment": 6.9}, "minus_measured": {"net spin moment": -0.1}, "volume_above_measured_percent": -1.2}, {"method": "r²SCAN", "program": "our DFT code", "qualified_as": {"magnetic order": "undecided"}, "values": {"magnetic order": "ferromagnetic", "net spin moment": 6.85}, "minus_measured": {"net spin moment": -0.15}, "volume_above_measured_percent": -2.6, "vCPU_hours": 0.18, "longest_run": "Our DFT code, r²SCAN single point (14 atoms, 686 k-points, spin-polarised): 23 s on 16 vCPUs (Intel Xeon)"}, {"method": "r²SCAN", "program": "VASP 6.6.1", "qualified_as": {"magnetic order": "undecided"}, "values": {"magnetic order": "ferromagnetic", "net spin moment": 6.86}, "minus_measured": {"net spin moment": -0.14}, "volume_above_measured_percent": -2.9}, {"method": "r²SCAN", "program": "ABINIT 10.8.3", "qualified_as": {"magnetic order": "undecided"}, "values": {"magnetic order": "ferromagnetic", "net spin moment": 6.83}, "minus_measured": {"net spin moment": -0.17}, "volume_above_measured_percent": -2.8}, {"method": "r²SCAN+D3", "program": "our DFT code", "qualified_as": {"magnetic order": "undecided"}, "values": {"magnetic order": "ferromagnetic", "net spin moment": 6.84}, "minus_measured": {"net spin moment": -0.16}, "volume_above_measured_percent": -3.8, "vCPU_hours": 0.19, "longest_run": "Our DFT code, r²SCAN+D3 single point (14 atoms, 686 k-points, spin-polarised): 20 s on 16 vCPUs (Intel Xeon)"}, {"method": "r²SCAN+D4", "program": "our DFT code", "qualified_as": {"magnetic order": "undecided"}, "values": {"magnetic order": "ferromagnetic", "net spin moment": 6.84}, "minus_measured": {"net spin moment": -0.16}, "volume_above_measured_percent": -3.5, "vCPU_hours": 0.2, "longest_run": "Our DFT code, r²SCAN+D4 single point (14 atoms, 686 k-points, spin-polarised): 26 s on 16 vCPUs (AMD EPYC)"}, {"method": "r²SCAN+rVV10", "program": "our DFT code", "values": {"magnetic order": "ferromagnetic", "net spin moment": 6.84}, "minus_measured": {"net spin moment": -0.16}, "volume_above_measured_percent": -3.2, "vCPU_hours": 0.27, "longest_run": "Our DFT code, r²SCAN+rVV10 single point (14 atoms, 216 k-points, spin-polarised, light settings): 28 s on 4 vCPUs (Intel Xeon)"}], "hybrid functionals": [{"method": "B3LYP", "program": "our DFT code", "values": {"magnetic order": "ferromagnetic", "net spin moment": 7.0}, "minus_measured": {"net spin moment": 0.0}, "volume_above_measured_percent": -0.3, "vCPU_hours": 5.9, "longest_run": "Our DFT code, B3LYP relaxation (14 atoms, 128 k-points, spin-polarised, 6 steps): 7.2 min on 16 vCPUs (Intel Xeon)"}, {"method": "HSE06", "program": "our DFT code", "qualified_as": {"magnetic order": "undecided"}, "values": {"magnetic order": "ferromagnetic", "net spin moment": 6.99}, "minus_measured": {"net spin moment": -0.01}, "volume_above_measured_percent": -1.6, "vCPU_hours": 3.4, "longest_run": "Our DFT code, HSE06 relaxation (14 atoms, 128 k-points, spin-polarised, 5 steps): 5.2 min on 16 vCPUs (AMD EPYC)"}, {"method": "HSE06+D3", "program": "our DFT code", "qualified_as": {"magnetic order": "undecided"}, "values": {"magnetic order": "ferromagnetic", "net spin moment": 6.98}, "minus_measured": {"net spin moment": -0.02}, "volume_above_measured_percent": -4.4, "vCPU_hours": 2.3, "longest_run": "Our DFT code, HSE06+D3 relaxation (14 atoms, 128 k-points, spin-polarised, 5 steps): 3.5 min on 16 vCPUs (AMD EPYC)"}, {"method": "HSEsol", "program": "our DFT code", "qualified_as": {"magnetic order": "undecided"}, "values": {"magnetic order": "ferromagnetic", "net spin moment": 6.98}, "minus_measured": {"net spin moment": -0.02}, "volume_above_measured_percent": -3.1, "vCPU_hours": 2.8, "longest_run": "Our DFT code, HSEsol relaxation (14 atoms, 128 k-points, spin-polarised, 4 steps): 2.8 min on 16 vCPUs (AMD EPYC)"}, {"method": "PBE0", "program": "our DFT code", "values": {"magnetic order": "ferromagnetic", "net spin moment": 7.0}, "minus_measured": {"net spin moment": 0.0}, "volume_above_measured_percent": -1.6, "vCPU_hours": 4.0, "longest_run": "Our DFT code, PBE0 relaxation (14 atoms, 128 k-points, spin-polarised, 5 steps): 3.6 min on 16 vCPUs (AMD EPYC)"}, {"method": "r²SCAN0", "program": "our DFT code", "values": {"magnetic order": "ferromagnetic", "net spin moment": 7.0}, "minus_measured": {"net spin moment": 0.0}, "volume_above_measured_percent": -1.7, "vCPU_hours": 6.6, "longest_run": "Our DFT code, r²SCAN0 relaxation (14 atoms, 128 k-points, spin-polarised, 5 steps): 9.8 min on 16 vCPUs (Intel Xeon)"}, {"method": "r²SCANh", "program": "our DFT code", "qualified_as": {"magnetic order": "undecided"}, "values": {"magnetic order": "ferromagnetic", "net spin moment": 6.98}, "minus_measured": {"net spin moment": -0.02}, "volume_above_measured_percent": -2.1, "vCPU_hours": 3.4, "longest_run": "Our DFT code, r²SCANh relaxation (14 atoms, 128 k-points, spin-polarised, 4 steps): 5.6 min on 16 vCPUs (Intel Xeon)"}]}, "without_a_value": [{"methods": ["SCAN in VASP"], "why": "Our set-up doesn't run it."}, {"methods": ["revTPSS in VASP"], "why": "Our set-up doesn't run it."}, {"methods": ["MS2 in VASP"], "why": "Our set-up doesn't run it."}, {"methods": ["r²SCAN-L in VASP"], "why": "Our set-up doesn't run it."}, {"methods": ["OFR2 in VASP"], "why": "Our set-up doesn't run it."}]}